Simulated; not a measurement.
{"formula": "Ga2O3", "space_group": "C2/m", "property": "formation and cohesive energy", "units": {"formation energy": "eV per atom", "cohesive energy": "eV per atom"}, "notes": ["A measured enthalpy of formation is usually for about 298 K, and from the elements in their standard states. It includes zero-point motion and the heat that the compound and its elements take up from 0 K, which a calculated formation energy leaves out.", "The measured volume is a single paper's, mostly at room temperature, and other papers' can differ from it by 1 or 2%.", "The starting structure is a measured one from the Crystallography Open Database, with 10 atoms in the primitive cell.", "A method without structure_from relaxed the crystal itself. Its time sums all of its runs on this crystal, with any search of magnetic orders. A method with structure_from starts from that ground state, whose runs its time leaves out, and so does one with relaxed_again_from, which then relaxes the crystal by its own method. Runs on elements and free atoms, which many crystals share, are mostly left out too. Machines differ, so like runs' times can differ severalfold. K-points are counted before symmetry."], "measured": [{"quantity": "enthalpy of formation", "value": -2.258, "conditions": "at room temperature, taken here to be of the form with space group C2/m", "source": "quoted by Friedrich et al., arXiv:1811.08952, 2018"}, {"quantity": "cohesive energy", "value": 4.94, "conditions": "as an enthalpy, which we made from the first enthalpy of formation above and the elements' measured enthalpies of atomisation at 298 K", "source": "for the elements, McBride et al., NASA Glenn Coefficients for Calculating Thermodynamic Properties of Individual Species, 2002; Cox et al., CODATA Key Values for Thermodynamics, 1989", "remark": "Vibrations, and the free atoms' spin–orbit coupling, usually put such a value below the cohesive energy that is calculated without them, most of all with light or with heavy elements."}], "calculated": {"learned potentials": [{"method": "MACE-MPA-0 (a learned potential that was trained on PBE), at its own relaxed structure and not DFT's", "program": "UPET 0.3.1; MACE 0.3.16; ASE 3.30", "values": {"formation energy": -1.804}, "minus_measured": {"formation energy": 0.454}, "vCPU_hours": 0.4, "longest_run": "The learned potentials MACE-MPA-0, PET-MAD, PET-OMat and PET-OMATPES, relaxation in each (32 atoms): 63 s on 4 vCPUs (AMD EPYC)", "time_is_shared_with": ["PET-MAD", "PET-OMATPES", "PET-OMat"]}, {"method": "PET-MAD (a learned potential that was trained on r²SCAN), at its own relaxed structure and not DFT's", "program": "UPET 0.3.1; MACE 0.3.16; ASE 3.30", "values": {"formation energy": -2.091}, "minus_measured": {"formation energy": 0.167}, "vCPU_hours": 0.4, "longest_run": "The learned potentials MACE-MPA-0, PET-MAD, PET-OMat and PET-OMATPES, relaxation in each (32 atoms): 63 s on 4 vCPUs (AMD EPYC)", "time_is_shared_with": ["PET-OMATPES", "PET-OMat", "MACE-MPA-0"]}, {"method": "PET-OMat (a learned potential that was trained on PBE), at its own relaxed structure and not DFT's", "program": "UPET 0.3.1; MACE 0.3.16; ASE 3.30", "values": {"formation energy": -1.827}, "minus_measured": {"formation energy": 0.431}, "vCPU_hours": 0.4, "longest_run": "The learned potentials MACE-MPA-0, PET-MAD, PET-OMat and PET-OMATPES, relaxation in each (32 atoms): 63 s on 4 vCPUs (AMD EPYC)", "time_is_shared_with": ["PET-MAD", "PET-OMATPES", "MACE-MPA-0"]}, {"method": "PET-OMATPES (a learned potential that was trained on r²SCAN), at its own relaxed structure and not DFT's", "program": "UPET 0.3.1; MACE 0.3.16; ASE 3.30", "values": {"formation energy": -2.06}, "minus_measured": {"formation energy": 0.198}, "vCPU_hours": 0.4, "longest_run": "The learned potentials MACE-MPA-0, PET-MAD, PET-OMat and PET-OMATPES, relaxation in each (32 atoms): 63 s on 4 vCPUs (AMD EPYC)", "time_is_shared_with": ["PET-MAD", "PET-OMat", "MACE-MPA-0"]}], "the local density approximation": [{"method": "LDA", "program": "our DFT code", "notes": ["Its PAW files were made for PBE, and in tests two programs' LDA formation energies typically differed by 0.01 eV per atom, and by 0.02 in oxides."], "values": {"formation energy": -2.186}, "minus_measured": {"formation energy": 0.072}, "volume_above_measured_percent": -2.1, "vCPU_hours": 0.048, "longest_run": "Our DFT code, LDA relaxation (10 atoms, 96 k-points, 6 steps): 15 s on 4 vCPUs (AMD EPYC)"}], "GGAs": [{"method": "BLYP", "program": "our DFT code", "values": {"formation energy": -1.83}, "minus_measured": {"formation energy": 0.428}, "volume_above_measured_percent": 8.1, "vCPU_hours": 0.057, "longest_run": "Our DFT code, BLYP relaxation (10 atoms, 96 k-points, 9 steps): 22 s on 4 vCPUs (Intel Xeon)"}, {"method": "PBE", "program": "VASP 6.6.1", "values": {"formation energy": -1.812}, "minus_measured": {"formation energy": 0.446}, "volume_above_measured_percent": 5.3}, {"method": "PBE", "program": "our DFT code", "values": {"formation energy": -1.822}, "minus_measured": {"formation energy": 0.436}, "volume_above_measured_percent": 5.0, "vCPU_hours": 0.066, "longest_run": "Our DFT code, PBE relaxation (10 atoms, 96 k-points, 7 steps): 18 s on 4 vCPUs (Intel Xeon)"}, {"method": "PBEsol", "program": "our DFT code", "values": {"formation energy": -1.932}, "minus_measured": {"formation energy": 0.326}, "volume_above_measured_percent": 1.1, "vCPU_hours": 0.049, "longest_run": "Our DFT code, PBEsol relaxation (10 atoms, 96 k-points, 6 steps): 17 s on 4 vCPUs (AMD EPYC)"}, {"method": "PBEsol", "program": "VASP 6.6.1", "values": {"formation energy": -1.924}, "minus_measured": {"formation energy": 0.334}, "volume_above_measured_percent": 1.5}, {"method": "revPBE", "program": "our DFT code", "values": {"formation energy": -1.672}, "minus_measured": {"formation energy": 0.586}, "volume_above_measured_percent": 7.2, "vCPU_hours": 0.1, "longest_run": "Our DFT code, revPBE single point with band energies (10 atoms, 96 k-points, bands at 179 k-points): 30 s on 4 vCPUs (Intel Xeon)"}, {"method": "RPBE", "program": "our DFT code", "values": {"formation energy": -1.66}, "minus_measured": {"formation energy": 0.598}, "volume_above_measured_percent": 8.0, "vCPU_hours": 0.072, "longest_run": "Our DFT code, RPBE relaxation (10 atoms, 96 k-points, 9 steps): 28 s on 4 vCPUs (AMD EPYC)"}], "GGAs with dispersion forces": [{"method": "BEEF-vdW", "program": "VASP 6.6.1", "values": {"formation energy": -1.816}, "minus_measured": {"formation energy": 0.442}, "volume_above_measured_percent": 6.3}, {"method": "optB86b-vdW", "program": "VASP 6.6.1", "values": {"formation energy": -1.985}, "minus_measured": {"formation energy": 0.273}, "volume_above_measured_percent": 3.0}, {"method": "optB88-vdW", "program": "VASP 6.6.1", "values": {"formation energy": -2.023}, "minus_measured": {"formation energy": 0.235}, "volume_above_measured_percent": 3.9}, {"method": "PBE+D3", "program": "our DFT code", "values": {"formation energy": -1.896}, "minus_measured": {"formation energy": 0.362}, "volume_above_measured_percent": 3.1, "vCPU_hours": 0.07, "longest_run": "Our DFT code, PBE+D3 relaxation (10 atoms, 96 k-points, 7 steps): 19 s on 4 vCPUs (Intel Xeon)"}, {"method": "rev-vdW-DF2", "program": "VASP 6.6.1", "values": {"formation energy": -1.964}, "minus_measured": {"formation energy": 0.294}, "volume_above_measured_percent": 3.4}, {"method": "revPBE+D3", "program": "our DFT code", "values": {"formation energy": -1.82}, "minus_measured": {"formation energy": 0.438}, "volume_above_measured_percent": 3.3, "vCPU_hours": 0.096, "longest_run": "Our DFT code, revPBE+D3 relaxation (10 atoms, 96 k-points, 7 steps): 60 s on 4 vCPUs (Intel Xeon)"}, {"method": "rVV10", "program": "VASP 6.6.1", "values": {"formation energy": -1.959}, "minus_measured": {"formation energy": 0.299}, "volume_above_measured_percent": 6.3}, {"method": "vdW-DF-cx", "program": "VASP 6.6.1", "values": {"formation energy": -1.948}, "minus_measured": {"formation energy": 0.31}, "volume_above_measured_percent": 2.0}, {"method": "vdW-DF2", "program": "VASP 6.6.1", "values": {"formation energy": -1.935}, "minus_measured": {"formation energy": 0.323}, "volume_above_measured_percent": 10.5}, {"method": "vdW-DF3-opt2", "program": "VASP 6.6.1", "values": {"formation energy": -1.998}, "minus_measured": {"formation energy": 0.26}, "volume_above_measured_percent": 2.9}, {"method": "BEEF-vdW, with its ensemble's spread", "program": "VASP 6.6.1", "relaxed_again_from": "r²SCAN", "uncertainty_of_the_calculation": {"formation energy": 0.18}, "values": {"formation energy": -1.816}, "minus_measured": {"formation energy": 0.442}}], "meta-GGAs": [{"method": "LAK", "program": "VASP 6.6.1", "values": {"formation energy": -2.145}, "minus_measured": {"formation energy": 0.113}, "volume_above_measured_percent": 3.6}, {"method": "MS2", "program": "VASP 6.6.1", "values": {"formation energy": -1.894}, "minus_measured": {"formation energy": 0.364}, "volume_above_measured_percent": 1.3}, {"method": "revTPSS", "program": "VASP 6.6.1", "notes": ["In our tests this functional took one or more elements, which it isn't run on, to energies that seem too low by over 0.1 eV per atom. A compound could do the same."], "values": {"formation energy": -1.88}, "minus_measured": {"formation energy": 0.378}, "volume_above_measured_percent": 2.8}, {"method": "r²SCAN", "program": "our DFT code", "values": {"formation energy": -2.087, "cohesive energy": 4.93}, "minus_measured": {"formation energy": 0.171, "cohesive energy": -0.01}, "volume_above_measured_percent": 0.6, "vCPU_hours": 0.07, "longest_run": "Our DFT code, r²SCAN relaxation (10 atoms, 96 k-points, 6 steps): 18 s on 4 vCPUs (Intel Xeon)"}, {"method": "r²SCAN", "program": "VASP 6.6.1", "values": {"formation energy": -2.067, "cohesive energy": 4.88}, "minus_measured": {"formation energy": 0.191, "cohesive energy": -0.06}, "volume_above_measured_percent": 1.1}, {"method": "r²SCAN", "program": "ABINIT 10.8.3", "notes": ["With this program's PAW files, the formation energies of some oxides, nitrides and fluorides lay 0.04 to 0.07 eV per atom from another program's in tests."], "values": {"formation energy": -2.07}, "minus_measured": {"formation energy": 0.188}, "volume_above_measured_percent": 0.8}, {"method": "r²SCAN+D3", "program": "our DFT code", "values": {"formation energy": -2.123}, "minus_measured": {"formation energy": 0.135}, "volume_above_measured_percent": -0.2, "vCPU_hours": 0.096, "longest_run": "Our DFT code, r²SCAN+D3 relaxation (10 atoms, 96 k-points, 6 steps): 21 s on 4 vCPUs (AMD EPYC)"}, {"method": "r²SCAN+D4", "program": "our DFT code", "values": {"formation energy": -2.14}, "minus_measured": {"formation energy": 0.118}, "volume_above_measured_percent": -0.3, "vCPU_hours": 0.12, "longest_run": "Our DFT code, r²SCAN+D4 single point with band energies (10 atoms, 96 k-points, bands at 179 k-points): 40 s on 4 vCPUs (Intel Xeon)"}, {"method": "r²SCAN+rVV10", "program": "our DFT code", "values": {"formation energy": -2.147, "cohesive energy": 5.07}, "minus_measured": {"formation energy": 0.111, "cohesive energy": 0.13}, "volume_above_measured_percent": -0.2, "vCPU_hours": 0.2, "longest_run": "Our DFT code, r²SCAN+rVV10 single point (10 atoms, 96 k-points, spin-polarised): 20 s on 4 vCPUs (AMD EPYC)"}, {"method": "SCAN", "program": "VASP 6.6.1", "values": {"formation energy": -2.045}, "minus_measured": {"formation energy": 0.213}, "volume_above_measured_percent": 0.7}], "hybrid functionals": [{"method": "B3LYP", "program": "our DFT code", "values": {"formation energy": -2.003}, "minus_measured": {"formation energy": 0.255}, "volume_above_measured_percent": 3.5, "vCPU_hours": 13, "H100_GPU_hours": 0.00065, "longest_run": "Our DFT code, B3LYP single point with band energies (10 atoms, 96 k-points, bands at 2 k-points): 46 min on 16 vCPUs (Intel Xeon)"}, {"method": "HSE06", "program": "our DFT code", "values": {"formation energy": -1.958}, "minus_measured": {"formation energy": 0.3}, "volume_above_measured_percent": 0.9, "vCPU_hours": 0.44, "longest_run": "Our DFT code, HSE06 relaxation (10 atoms, 36 k-points, 5 steps): 53 s on 16 vCPUs (AMD EPYC)"}, {"method": "HSE06", "program": "VASP 6.6.1", "values": {"formation energy": -1.937}, "minus_measured": {"formation energy": 0.321}, "volume_above_measured_percent": 1.3}, {"method": "HSE06+D3", "program": "our DFT code", "values": {"formation energy": -2.023}, "minus_measured": {"formation energy": 0.235}, "volume_above_measured_percent": -1.1, "vCPU_hours": 0.6, "longest_run": "Our DFT code, HSE06 single point with band energies (10 atoms, 72 k-points, bands at 2 k-points): 45 s on 16 vCPUs (Intel Xeon)"}, {"method": "HSEsol", "program": "our DFT code", "values": {"formation energy": -2.05}, "minus_measured": {"formation energy": 0.208}, "volume_above_measured_percent": -1.7, "vCPU_hours": 0.5, "longest_run": "Our DFT code, HSEsol relaxation (10 atoms, 36 k-points, 5 steps): 66 s on 16 vCPUs (AMD EPYC)"}, {"method": "PBE0", "program": "our DFT code", "values": {"formation energy": -1.973}, "minus_measured": {"formation energy": 0.285}, "volume_above_measured_percent": 0.8, "vCPU_hours": 0.47, "longest_run": "Our DFT code, PBE0 relaxation (10 atoms, 36 k-points, 5 steps): 47 s on 16 vCPUs (Intel Xeon)"}, {"method": "r²SCAN0", "program": "our DFT code", "values": {"formation energy": -2.151}, "minus_measured": {"formation energy": 0.107}, "volume_above_measured_percent": -1.5, "vCPU_hours": 0.68, "longest_run": "Our DFT code, r²SCAN0 relaxation (10 atoms, 36 k-points, 5 steps): 1.8 min on 16 vCPUs (AMD EPYC)"}, {"method": "r²SCANh", "program": "our DFT code", "values": {"formation energy": -2.113}, "minus_measured": {"formation energy": 0.145}, "volume_above_measured_percent": -0.3, "vCPU_hours": 0.55, "longest_run": "Our DFT code, r²SCANh single point with band energies (10 atoms, 72 k-points, bands at 2 k-points): 52 s on 16 vCPUs (Intel Xeon)"}], "the RPA": [{"method": "RPA", "program": "VASP 6.6.1", "structure_from": "r²SCAN", "uncertainty_of_the_calculation": {"formation energy": 0.03, "cohesive energy": 0.06}, "notes": ["The RPA's orbitals, r²SCAN's and not PBEsol's, were chosen here partly because they matched measured energies and volumes slightly better, in tests that may have included this crystal."], "values": {"formation energy": -2.15, "cohesive energy": 4.71}, "minus_measured": {"formation energy": 0.11, "cohesive energy": -0.23}}], "quantum Monte Carlo and coupled clusters": [{"method": "diffusion Monte Carlo", "program": "QMCPACK 4.4.0; Quantum ESPRESSO 7.5", "structure_from": "r²SCAN", "uncertainty_of_the_calculation": {"cohesive energy": 0.08}, "notes": ["In our tests, compounds of Ga, Ge, In, Sn, Pb and Bi, whose pseudopotentials have the outer d shell in the core, were bound from 0.5 eV too strongly to 1.2 too weakly for each such atom, so the cohesive energy of Ga₂O₃ may be off by up to 0.48 eV per atom, beyond its error.", "Spin–orbit coupling, which is left out, lowers the free atoms by about 0.03 eV per atom, by measured or calculated levels, so the cohesive energy of Ga₂O₃ is too high by up to about that much, here and in a functional alike."], "values": {"cohesive energy": 5.2}, "minus_measured": {"cohesive energy": 0.26}}]}, "without_a_value": [{"methods": ["AM05 in VASP"], "why": "It ran, and gave no value of this that we count. Its report says: Elemental O couldn't be calculated in AM05, so there is no formation energy."}, {"methods": ["r²SCAN-L in VASP"], "why": "Our set-up doesn't run it."}, {"methods": ["OFR2 in VASP"], "why": "Our set-up doesn't run it."}, {"methods": ["AFQMC on cohesion, on r²SCAN in our DFT code"], "why": "Our set-up doesn't run it: Its primitive cell has 88 electrons to be walked, so only one primitive cell fits within the 168 for which a run is given memory here. That leaves a repeat of at most 3.03 Å along one axis, where AFQMC needs 3.29 Å here, or 1.5 times the cube root of the volume per atom."}]}